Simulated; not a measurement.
{"formula": "Be2C", "space_group": "Fm-3m", "property": "formation and cohesive energy", "units": {"formation energy": "eV per atom", "cohesive energy": "eV per atom"}, "notes": ["A measured enthalpy of formation is usually for about 298 K, and from the elements in their standard states. It includes zero-point motion and the heat that the compound and its elements take up from 0 K, which a calculated formation energy leaves out.", "The measured volume is a single paper's, mostly at room temperature, and other papers' can differ from it by 1 or 2%.", "The starting structure is a measured one from the Crystallography Open Database, with 3 atoms in the primitive cell.", "A method without structure_from relaxed the crystal itself. Its time sums all of its runs on this crystal, with any search of magnetic orders. A method with structure_from starts from that ground state, whose runs its time leaves out, and so does one with relaxed_again_from, which then relaxes the crystal by its own method. Runs on elements and free atoms, which many crystals share, are mostly left out too. Machines differ, so like runs' times can differ severalfold. K-points are counted before symmetry."], "measured": [{"quantity": "enthalpy of formation", "value": -0.404, "conditions": "at 298 K, by solution calorimetry, taken here to be of the form with space group Fm-3m", "source": "Blachnik et al., Transactions of the Faraday Society, 1970"}, {"quantity": "cohesive energy", "value": 5.12, "conditions": "as an enthalpy, which we made from the first enthalpy of formation above and the elements' measured enthalpies of atomisation at 298 K", "source": "for the elements, Cox et al., CODATA Key Values for Thermodynamics, 1989", "remark": "Vibrations, and the free atoms' spin–orbit coupling, usually put such a value below the cohesive energy that is calculated without them, most of all with light or with heavy elements."}], "calculated": {"learned potentials": [{"method": "MACE-MPA-0 (a learned potential that was trained on PBE), at its own relaxed structure and not DFT's", "program": "UPET 0.3.1; MACE 0.3.16; ASE 3.30", "values": {"formation energy": -0.243}, "minus_measured": {"formation energy": 0.161}, "vCPU_hours": 0.13, "longest_run": "The learned potentials MACE-MPA-0, PET-MAD, PET-OMat and PET-OMATPES, relaxation in each (3 atoms): 28 s on 4 vCPUs (AMD EPYC)", "time_is_shared_with": ["PET-MAD", "PET-OMATPES", "PET-OMat"]}, {"method": "PET-MAD (a learned potential that was trained on r²SCAN), at its own relaxed structure and not DFT's", "program": "UPET 0.3.1; MACE 0.3.16; ASE 3.30", "values": {"formation energy": -0.286}, "minus_measured": {"formation energy": 0.118}, "vCPU_hours": 0.13, "longest_run": "The learned potentials MACE-MPA-0, PET-MAD, PET-OMat and PET-OMATPES, relaxation in each (3 atoms): 28 s on 4 vCPUs (AMD EPYC)", "time_is_shared_with": ["PET-OMATPES", "PET-OMat", "MACE-MPA-0"]}, {"method": "PET-OMat (a learned potential that was trained on PBE), at its own relaxed structure and not DFT's", "program": "UPET 0.3.1; MACE 0.3.16; ASE 3.30", "values": {"formation energy": -0.259}, "minus_measured": {"formation energy": 0.145}, "vCPU_hours": 0.13, "longest_run": "The learned potentials MACE-MPA-0, PET-MAD, PET-OMat and PET-OMATPES, relaxation in each (3 atoms): 28 s on 4 vCPUs (AMD EPYC)", "time_is_shared_with": ["PET-MAD", "PET-OMATPES", "MACE-MPA-0"]}, {"method": "PET-OMATPES (a learned potential that was trained on r²SCAN), at its own relaxed structure and not DFT's", "program": "UPET 0.3.1; MACE 0.3.16; ASE 3.30", "values": {"formation energy": -0.309}, "minus_measured": {"formation energy": 0.095}, "vCPU_hours": 0.13, "longest_run": "The learned potentials MACE-MPA-0, PET-MAD, PET-OMat and PET-OMATPES, relaxation in each (3 atoms): 28 s on 4 vCPUs (AMD EPYC)", "time_is_shared_with": ["PET-MAD", "PET-OMat", "MACE-MPA-0"]}], "the local density approximation": [{"method": "LDA", "program": "our DFT code", "notes": ["Its PAW files were made for PBE, and in tests two programs' LDA formation energies typically differed by 0.01 eV per atom, and by 0.02 in oxides."], "values": {"formation energy": -0.301}, "minus_measured": {"formation energy": 0.103}, "volume_above_measured_percent": -4.2, "vCPU_hours": 0.0078, "longest_run": "Our DFT code, LDA single point (3 atoms, 432 k-points, spin-polarised): 1 s on 4 vCPUs (AMD EPYC)"}], "GGAs": [{"method": "BLYP", "program": "our DFT code", "values": {"formation energy": -0.329}, "minus_measured": {"formation energy": 0.075}, "volume_above_measured_percent": 1.1, "vCPU_hours": 0.0078, "longest_run": "Our DFT code, BLYP single point (3 atoms, 432 k-points, spin-polarised): 1 s on 4 vCPUs (AMD EPYC)"}, {"method": "PBE", "program": "VASP 6.6.1", "values": {"formation energy": -0.223}, "minus_measured": {"formation energy": 0.181}, "volume_above_measured_percent": 0.3}, {"method": "PBE", "program": "our DFT code", "values": {"formation energy": -0.233}, "minus_measured": {"formation energy": 0.171}, "volume_above_measured_percent": -0.1, "vCPU_hours": 0.0078, "longest_run": "Our DFT code, PBE single point (3 atoms, 432 k-points, spin-polarised): 1 s on 4 vCPUs (AMD EPYC)"}, {"method": "PBEsol", "program": "our DFT code", "values": {"formation energy": -0.259}, "minus_measured": {"formation energy": 0.145}, "volume_above_measured_percent": -1.3, "vCPU_hours": 0.0089, "longest_run": "Our DFT code, PBEsol single point (3 atoms, 432 k-points, spin-polarised): 2 s on 4 vCPUs (Intel Xeon)"}, {"method": "PBEsol", "program": "VASP 6.6.1", "values": {"formation energy": -0.253}, "minus_measured": {"formation energy": 0.151}, "volume_above_measured_percent": -1.0}, {"method": "revPBE", "program": "our DFT code", "values": {"formation energy": -0.208}, "minus_measured": {"formation energy": 0.196}, "volume_above_measured_percent": 1.6, "vCPU_hours": 0.0067, "longest_run": "Our DFT code, revPBE single point (3 atoms, 432 k-points, spin-polarised): 1 s on 4 vCPUs (Intel Xeon)"}, {"method": "RPBE", "program": "our DFT code", "values": {"formation energy": -0.201}, "minus_measured": {"formation energy": 0.203}, "volume_above_measured_percent": 2.0, "vCPU_hours": 0.0067, "longest_run": "Our DFT code, RPBE single point (3 atoms, 432 k-points, spin-polarised): 1 s on 4 vCPUs (AMD EPYC)"}], "GGAs with dispersion forces": [{"method": "BEEF-vdW", "program": "VASP 6.6.1", "values": {"formation energy": -0.212}, "minus_measured": {"formation energy": 0.192}, "volume_above_measured_percent": -0.1}, {"method": "optB86b-vdW", "program": "VASP 6.6.1", "values": {"formation energy": -0.3}, "minus_measured": {"formation energy": 0.104}, "volume_above_measured_percent": -0.4}, {"method": "optB88-vdW", "program": "VASP 6.6.1", "values": {"formation energy": -0.342}, "minus_measured": {"formation energy": 0.062}, "volume_above_measured_percent": -0.5}, {"method": "PBE+D3", "program": "our DFT code", "values": {"formation energy": -0.26}, "minus_measured": {"formation energy": 0.144}, "volume_above_measured_percent": -3.8, "vCPU_hours": 0.0089, "longest_run": "Our DFT code, PBE+D3 single point (3 atoms, 432 k-points, spin-polarised): 1 s on 4 vCPUs (AMD EPYC)"}, {"method": "rev-vdW-DF2", "program": "VASP 6.6.1", "values": {"formation energy": -0.298}, "minus_measured": {"formation energy": 0.106}, "volume_above_measured_percent": -0.7}, {"method": "revPBE+D3", "program": "our DFT code", "values": {"formation energy": -0.265}, "minus_measured": {"formation energy": 0.139}, "volume_above_measured_percent": -6.0, "vCPU_hours": 0.0089, "longest_run": "Our DFT code, revPBE+D3 single point (3 atoms, 432 k-points, spin-polarised): 1 s on 4 vCPUs (AMD EPYC)"}, {"method": "rVV10", "program": "VASP 6.6.1", "values": {"formation energy": -0.188}, "minus_measured": {"formation energy": 0.216}, "volume_above_measured_percent": 0.2}, {"method": "vdW-DF-cx", "program": "VASP 6.6.1", "values": {"formation energy": -0.288}, "minus_measured": {"formation energy": 0.116}, "volume_above_measured_percent": 0.2}, {"method": "vdW-DF2", "program": "VASP 6.6.1", "values": {"formation energy": -0.26}, "minus_measured": {"formation energy": 0.144}, "volume_above_measured_percent": 1.1}, {"method": "vdW-DF3-opt2", "program": "VASP 6.6.1", "values": {"formation energy": -0.303}, "minus_measured": {"formation energy": 0.101}, "volume_above_measured_percent": -1.0}, {"method": "BEEF-vdW, with its ensemble's spread", "program": "VASP 6.6.1", "relaxed_again_from": "r²SCAN", "uncertainty_of_the_calculation": {"formation energy": 0.2}, "values": {"formation energy": -0.212}, "minus_measured": {"formation energy": 0.192}}], "meta-GGAs": [{"method": "LAK", "program": "VASP 6.6.1", "values": {"formation energy": -0.192}, "minus_measured": {"formation energy": 0.212}, "volume_above_measured_percent": -0.7}, {"method": "MS2", "program": "VASP 6.6.1", "values": {"formation energy": -0.263}, "minus_measured": {"formation energy": 0.141}, "volume_above_measured_percent": -1.6}, {"method": "OFR2", "program": "VASP 6.6.1", "notes": ["In our tests this functional took one or more elements, which it isn't run on, to energies that seem too low by over 0.1 eV per atom. A compound could do the same."], "values": {"formation energy": -0.235}, "minus_measured": {"formation energy": 0.169}, "volume_above_measured_percent": 1.1}, {"method": "revTPSS", "program": "VASP 6.6.1", "notes": ["In our tests this functional took one or more elements, which it isn't run on, to energies that seem too low by over 0.1 eV per atom. A compound could do the same."], "values": {"formation energy": -0.256}, "minus_measured": {"formation energy": 0.148}, "volume_above_measured_percent": -0.2}, {"method": "r²SCAN", "program": "our DFT code", "values": {"formation energy": -0.289, "cohesive energy": 5.36}, "minus_measured": {"formation energy": 0.115, "cohesive energy": 0.24}, "volume_above_measured_percent": -0.6, "vCPU_hours": 0.0089, "longest_run": "Our DFT code, r²SCAN relaxation (3 atoms, 432 k-points, 4 steps): 2 s on 4 vCPUs (AMD EPYC)"}, {"method": "r²SCAN", "program": "VASP 6.6.1", "values": {"formation energy": -0.273, "cohesive energy": 5.35}, "minus_measured": {"formation energy": 0.131, "cohesive energy": 0.23}, "volume_above_measured_percent": -0.2}, {"method": "r²SCAN", "program": "ABINIT 10.8.3", "values": {"formation energy": -0.277}, "minus_measured": {"formation energy": 0.127}, "volume_above_measured_percent": -0.4}, {"method": "r²SCAN+D3", "program": "our DFT code", "values": {"formation energy": -0.299}, "minus_measured": {"formation energy": 0.105}, "volume_above_measured_percent": -2.3, "vCPU_hours": 0.011, "longest_run": "Our DFT code, r²SCAN+D3 single point (3 atoms, 432 k-points, spin-polarised): 3 s on 4 vCPUs (Intel Xeon)"}, {"method": "r²SCAN+D4", "program": "our DFT code", "values": {"formation energy": -0.299}, "minus_measured": {"formation energy": 0.105}, "volume_above_measured_percent": -1.3, "vCPU_hours": 0.011, "longest_run": "Our DFT code, r²SCAN+D4 single point (3 atoms, 432 k-points, spin-polarised): 3 s on 4 vCPUs (Intel Xeon)"}, {"method": "r²SCAN+rVV10", "program": "our DFT code", "values": {"formation energy": -0.297, "cohesive energy": 5.46}, "minus_measured": {"formation energy": 0.107, "cohesive energy": 0.34}, "volume_above_measured_percent": -0.8, "vCPU_hours": 0.012, "longest_run": "Our DFT code, r²SCAN+rVV10 relaxation (3 atoms, 432 k-points, 4 steps): 4 s on 4 vCPUs (Intel Xeon)"}, {"method": "r²SCAN-L", "program": "VASP 6.6.1", "notes": ["In our tests this functional took one or more elements, which it isn't run on, to energies that seem too low by over 0.1 eV per atom. A compound could do the same."], "values": {"formation energy": -0.226}, "minus_measured": {"formation energy": 0.178}, "volume_above_measured_percent": -0.6}, {"method": "SCAN", "program": "VASP 6.6.1", "values": {"formation energy": -0.31}, "minus_measured": {"formation energy": 0.094}, "volume_above_measured_percent": -1.0}], "hybrid functionals": [{"method": "B3LYP", "program": "our DFT code", "values": {"formation energy": -0.372}, "minus_measured": {"formation energy": 0.032}, "volume_above_measured_percent": -0.8, "vCPU_hours": 0.069, "longest_run": "Our DFT code, B3LYP relaxation (3 atoms, 6×6×6 k-mesh, 4 steps): 10 s on 16 vCPUs (AMD EPYC)"}, {"method": "HSE06", "program": "our DFT code", "values": {"formation energy": -0.296}, "minus_measured": {"formation energy": 0.108}, "volume_above_measured_percent": -1.7, "vCPU_hours": 0.042, "longest_run": "Our DFT code, HSE06 relaxation (3 atoms, 6×6×6 k-mesh, 4 steps): 5 s on 16 vCPUs (AMD EPYC)"}, {"method": "HSE06", "program": "VASP 6.6.1", "values": {"formation energy": -0.286}, "minus_measured": {"formation energy": 0.118}, "volume_above_measured_percent": -1.2}, {"method": "HSE06+D3", "program": "our DFT code", "values": {"formation energy": -0.319}, "minus_measured": {"formation energy": 0.085}, "volume_above_measured_percent": -5.2, "vCPU_hours": 0.061, "longest_run": "Our DFT code, HSE06+D3 relaxation (3 atoms, 6×6×6 k-mesh, 5 steps): 7 s on 16 vCPUs (AMD EPYC)"}, {"method": "HSEsol", "program": "our DFT code", "values": {"formation energy": -0.311}, "minus_measured": {"formation energy": 0.093}, "volume_above_measured_percent": -2.5, "vCPU_hours": 0.064, "longest_run": "Our DFT code, HSEsol relaxation (3 atoms, 6×6×6 k-mesh, 4 steps): 10 s on 16 vCPUs (AMD EPYC)"}, {"method": "PBE0", "program": "our DFT code", "values": {"formation energy": -0.292}, "minus_measured": {"formation energy": 0.112}, "volume_above_measured_percent": -1.7, "vCPU_hours": 0.051, "longest_run": "Our DFT code, PBE0 relaxation (3 atoms, 6×6×6 k-mesh, 4 steps): 6 s on 16 vCPUs (Intel Xeon)"}, {"method": "r²SCAN0", "program": "our DFT code", "values": {"formation energy": -0.322}, "minus_measured": {"formation energy": 0.082}, "volume_above_measured_percent": -1.8, "vCPU_hours": 0.078, "longest_run": "Our DFT code, r²SCAN0 single point with band energies (3 atoms, 432 k-points, bands at 1 k-point): 10 s on 16 vCPUs (AMD EPYC)"}, {"method": "r²SCANh", "program": "our DFT code", "values": {"formation energy": -0.302}, "minus_measured": {"formation energy": 0.102}, "volume_above_measured_percent": -1.1, "vCPU_hours": 0.06, "longest_run": "Our DFT code, r²SCANh relaxation (3 atoms, 6×6×6 k-mesh, 4 steps): 8 s on 16 vCPUs (AMD EPYC)"}], "the RPA": [{"method": "RPA", "program": "VASP 6.6.1", "structure_from": "r²SCAN", "uncertainty_of_the_calculation": {"formation energy": 0.03, "cohesive energy": 0.05}, "notes": ["The RPA's orbitals, r²SCAN's and not PBEsol's, were chosen here partly because they matched measured energies and volumes slightly better, in tests that may have included this crystal."], "values": {"formation energy": -0.37, "cohesive energy": 4.86}, "minus_measured": {"formation energy": 0.03, "cohesive energy": -0.26}}], "quantum Monte Carlo and coupled clusters": [{"method": "AFQMC", "program": "Our DFT code; VASP 6.6.1", "structure_from": "r²SCAN", "uncertainty_of_the_calculation": {"cohesive energy": 0.06}, "notes": ["Our DFT code calculated the energy by auxiliary-field quantum Monte Carlo (AFQMC) for the structure that r²SCAN relaxed, in a supercell of 12 atoms at one k-point, with a basis made from PBEsol's orbitals. VASP carried it to the infinite crystal by the random-phase approximation (RPA) on Hartree–Fock orbitals."], "values": {"cohesive energy": 5.18}, "minus_measured": {"cohesive energy": 0.06}}, {"method": "diffusion Monte Carlo", "program": "QMCPACK 4.4.0; Quantum ESPRESSO 7.5", "structure_from": "r²SCAN", "uncertainty_of_the_calculation": {"cohesive energy": 0.07}, "values": {"cohesive energy": 5.06}, "minus_measured": {"cohesive energy": -0.06}, "notes_on_the_results": {"notes": ["The walks' statistics alone give an error of 0.011. In our tests this set-up bound three of four binary compounds of Be too weakly, by about 0.1 eV per atom, so the cohesive energy of Be₂C may be too low by about that much."]}}]}, "without_a_value": [{"methods": ["AM05 in VASP"], "why": "It ran, and gave no value of this that we count. Its report says: Elemental C couldn't be calculated in AM05, so there is no formation energy."}]}